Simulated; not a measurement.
{"formula": "Li2SiO3", "space_group": "Cmc2_1", "property": "formation and cohesive energy", "units": {"formation energy": "eV per atom", "cohesive energy": "eV per atom"}, "notes": ["A measured enthalpy of formation is usually for about 298 K, and from the elements in their standard states. It includes zero-point motion and the heat that the compound and its elements take up from 0 K, which a calculated formation energy leaves out.", "The measured volume is a single paper's, mostly at room temperature, and other papers' can differ from it by 1 or 2%.", "The starting structure is a measured one from the Crystallography Open Database, with 12 atoms in the primitive cell.", "A method without structure_from relaxed the crystal itself. Its time sums all of its runs on this crystal, with any search of magnetic orders. A method with structure_from starts from that ground state, whose runs its time leaves out, and so does one with relaxed_again_from, which then relaxes the crystal by its own method. Runs on elements and free atoms, which many crystals share, are mostly left out too. Machines differ, so like runs' times can differ severalfold. K-points are counted before symmetry."], "measured": [{"quantity": "enthalpy of formation", "value": -2.846, "conditions": "at 298 K, by hydrofluoric acid solution calorimetry, taken here to be of the form with space group Cmc2_1", "source": "Bennington et al., Bureau of Mines Report of Investigations 8187, 1976"}, {"quantity": "cohesive energy", "value": 5.46, "conditions": "as an enthalpy, which we made from the first enthalpy of formation above and the elements' measured enthalpies of atomisation at 298 K", "source": "for the elements, Cox et al., CODATA Key Values for Thermodynamics, 1989", "remark": "Vibrations, and the free atoms' spin–orbit coupling, usually put such a value below the cohesive energy that is calculated without them, most of all with light or with heavy elements."}], "calculated": {"learned potentials": [{"method": "MACE-MPA-0 (a learned potential that was trained on PBE), at its own relaxed structure and not DFT's", "program": "UPET 0.3.1; MACE 0.3.16; ASE 3.30", "values": {"formation energy": -2.494}, "minus_measured": {"formation energy": 0.352}, "vCPU_hours": 0.48, "longest_run": "The learned potentials MACE-MPA-0, PET-MAD, PET-OMat and PET-OMATPES, relaxation in each (48 atoms): 52 s on 4 vCPUs (AMD EPYC)", "time_is_shared_with": ["PET-MAD", "PET-OMATPES", "PET-OMat"]}, {"method": "PET-MAD (a learned potential that was trained on r²SCAN), at its own relaxed structure and not DFT's", "program": "UPET 0.3.1; MACE 0.3.16; ASE 3.30", "values": {"formation energy": -2.746}, "minus_measured": {"formation energy": 0.1}, "vCPU_hours": 0.48, "longest_run": "The learned potentials MACE-MPA-0, PET-MAD, PET-OMat and PET-OMATPES, relaxation in each (48 atoms): 52 s on 4 vCPUs (AMD EPYC)", "time_is_shared_with": ["PET-OMATPES", "PET-OMat", "MACE-MPA-0"]}, {"method": "PET-OMat (a learned potential that was trained on PBE), at its own relaxed structure and not DFT's", "program": "UPET 0.3.1; MACE 0.3.16; ASE 3.30", "values": {"formation energy": -2.548}, "minus_measured": {"formation energy": 0.298}, "vCPU_hours": 0.48, "longest_run": "The learned potentials MACE-MPA-0, PET-MAD, PET-OMat and PET-OMATPES, relaxation in each (48 atoms): 52 s on 4 vCPUs (AMD EPYC)", "time_is_shared_with": ["PET-MAD", "PET-OMATPES", "MACE-MPA-0"]}, {"method": "PET-OMATPES (a learned potential that was trained on r²SCAN), at its own relaxed structure and not DFT's", "program": "UPET 0.3.1; MACE 0.3.16; ASE 3.30", "values": {"formation energy": -2.747}, "minus_measured": {"formation energy": 0.099}, "vCPU_hours": 0.48, "longest_run": "The learned potentials MACE-MPA-0, PET-MAD, PET-OMat and PET-OMATPES, relaxation in each (48 atoms): 52 s on 4 vCPUs (AMD EPYC)", "time_is_shared_with": ["PET-MAD", "PET-OMat", "MACE-MPA-0"]}], "the local density approximation": [{"method": "LDA", "program": "our DFT code", "notes": ["Its PAW files were made for PBE, and in tests two programs' LDA formation energies typically differed by 0.01 eV per atom, and by 0.02 in oxides."], "values": {"formation energy": -2.833}, "minus_measured": {"formation energy": 0.013}, "volume_above_measured_percent": -5.0, "vCPU_hours": 0.089, "longest_run": "Our DFT code, LDA relaxation (12 atoms, 96 k-points, 7 steps): 31 s on 4 vCPUs (AMD EPYC)"}], "GGAs": [{"method": "BLYP", "program": "our DFT code", "values": {"formation energy": -2.665}, "minus_measured": {"formation energy": 0.181}, "volume_above_measured_percent": 4.8, "vCPU_hours": 0.1, "longest_run": "Our DFT code, BLYP relaxation (12 atoms, 96 k-points, 9 steps): 37 s on 4 vCPUs (AMD EPYC)"}, {"method": "PBE", "program": "VASP 6.6.1", "values": {"formation energy": -2.531}, "minus_measured": {"formation energy": 0.315}, "volume_above_measured_percent": 3.0}, {"method": "PBE", "program": "our DFT code", "values": {"formation energy": -2.534}, "minus_measured": {"formation energy": 0.312}, "volume_above_measured_percent": 2.9, "vCPU_hours": 0.09, "longest_run": "Our DFT code, PBE relaxation (12 atoms, 96 k-points, 7 steps): 45 s on 4 vCPUs (AMD EPYC)"}, {"method": "PBEsol", "program": "our DFT code", "values": {"formation energy": -2.588}, "minus_measured": {"formation energy": 0.258}, "volume_above_measured_percent": -0.3, "vCPU_hours": 0.088, "longest_run": "Our DFT code, PBEsol single point (12 atoms, 96 k-points, spin-polarised): 21 s on 4 vCPUs (AMD EPYC)"}, {"method": "PBEsol", "program": "VASP 6.6.1", "values": {"formation energy": -2.587}, "minus_measured": {"formation energy": 0.259}, "volume_above_measured_percent": -0.1}, {"method": "revPBE", "program": "our DFT code", "values": {"formation energy": -2.407}, "minus_measured": {"formation energy": 0.439}, "volume_above_measured_percent": 6.5, "vCPU_hours": 0.098, "longest_run": "Our DFT code, revPBE relaxation (12 atoms, 96 k-points, 9 steps): 38 s on 4 vCPUs (AMD EPYC)"}, {"method": "RPBE", "program": "our DFT code", "values": {"formation energy": -2.399}, "minus_measured": {"formation energy": 0.447}, "volume_above_measured_percent": 7.2, "vCPU_hours": 0.11, "longest_run": "Our DFT code, RPBE relaxation (12 atoms, 96 k-points, 10 steps): 54 s on 4 vCPUs (AMD EPYC)"}], "GGAs with dispersion forces": [{"method": "BEEF-vdW", "program": "VASP 6.6.1", "values": {"formation energy": -2.58}, "minus_measured": {"formation energy": 0.266}, "volume_above_measured_percent": 2.9}, {"method": "optB86b-vdW", "program": "VASP 6.6.1", "values": {"formation energy": -2.663}, "minus_measured": {"formation energy": 0.183}, "volume_above_measured_percent": 0.6}, {"method": "optB88-vdW", "program": "VASP 6.6.1", "values": {"formation energy": -2.742}, "minus_measured": {"formation energy": 0.104}, "volume_above_measured_percent": 0.7}, {"method": "PBE+D3", "program": "our DFT code", "values": {"formation energy": -2.617}, "minus_measured": {"formation energy": 0.229}, "volume_above_measured_percent": -1.3, "vCPU_hours": 0.099, "longest_run": "Our DFT code, PBE+D3 relaxation (12 atoms, 96 k-points, 7 steps): 38 s on 4 vCPUs (AMD EPYC)"}, {"method": "rev-vdW-DF2", "program": "VASP 6.6.1", "values": {"formation energy": -2.662}, "minus_measured": {"formation energy": 0.184}, "volume_above_measured_percent": 0.8}, {"method": "revPBE+D3", "program": "our DFT code", "values": {"formation energy": -2.567}, "minus_measured": {"formation energy": 0.279}, "volume_above_measured_percent": -2.2, "vCPU_hours": 0.086, "longest_run": "Our DFT code, revPBE+D3 relaxation (12 atoms, 96 k-points, 6 steps): 27 s on 4 vCPUs (AMD EPYC)"}, {"method": "rVV10", "program": "VASP 6.6.1", "values": {"formation energy": -2.676}, "minus_measured": {"formation energy": 0.17}, "volume_above_measured_percent": 1.4}, {"method": "vdW-DF-cx", "program": "VASP 6.6.1", "values": {"formation energy": -2.604}, "minus_measured": {"formation energy": 0.242}, "volume_above_measured_percent": 1.3}, {"method": "vdW-DF2", "program": "VASP 6.6.1", "values": {"formation energy": -2.788}, "minus_measured": {"formation energy": 0.058}, "volume_above_measured_percent": 4.1}, {"method": "vdW-DF3-opt2", "program": "VASP 6.6.1", "values": {"formation energy": -2.69}, "minus_measured": {"formation energy": 0.156}, "volume_above_measured_percent": 0.0}, {"method": "BEEF-vdW, with its ensemble's spread", "program": "VASP 6.6.1", "relaxed_again_from": "r²SCAN", "uncertainty_of_the_calculation": {"formation energy": 0.23}, "values": {"formation energy": -2.58}, "minus_measured": {"formation energy": 0.266}}], "meta-GGAs": [{"method": "LAK", "program": "VASP 6.6.1", "values": {"formation energy": -2.737}, "minus_measured": {"formation energy": 0.109}, "volume_above_measured_percent": -0.1}, {"method": "MS2", "program": "VASP 6.6.1", "values": {"formation energy": -2.587}, "minus_measured": {"formation energy": 0.259}, "volume_above_measured_percent": -1.2}, {"method": "r²SCAN", "program": "our DFT code", "values": {"formation energy": -2.734, "cohesive energy": 5.46}, "minus_measured": {"formation energy": 0.112, "cohesive energy": 0.0}, "volume_above_measured_percent": -0.8, "vCPU_hours": 0.14, "longest_run": "Our DFT code, r²SCAN single point (12 atoms, 96 k-points, spin-polarised): 43 s on 4 vCPUs (AMD EPYC)"}, {"method": "r²SCAN", "program": "VASP 6.6.1", "values": {"formation energy": -2.735, "cohesive energy": 5.44}, "minus_measured": {"formation energy": 0.111, "cohesive energy": -0.02}, "volume_above_measured_percent": -0.7}, {"method": "r²SCAN", "program": "ABINIT 10.8.3", "notes": ["With this program's PAW files, the formation energies of some oxides, nitrides and fluorides lay 0.04 to 0.07 eV per atom from another program's in tests."], "values": {"formation energy": -2.747}, "minus_measured": {"formation energy": 0.099}, "volume_above_measured_percent": -0.8}, {"method": "r²SCAN+D3", "program": "our DFT code", "values": {"formation energy": -2.778}, "minus_measured": {"formation energy": 0.068}, "volume_above_measured_percent": -2.7, "vCPU_hours": 0.15, "longest_run": "Our DFT code, r²SCAN+D3 single point (12 atoms, 96 k-points, spin-polarised): 42 s on 4 vCPUs (AMD EPYC)"}, {"method": "r²SCAN+D4", "program": "our DFT code", "values": {"formation energy": -2.767}, "minus_measured": {"formation energy": 0.079}, "volume_above_measured_percent": -1.9, "vCPU_hours": 0.13, "longest_run": "Our DFT code, r²SCAN+D4 single point (12 atoms, 96 k-points, spin-polarised): 42 s on 4 vCPUs (AMD EPYC)"}, {"method": "r²SCAN+rVV10", "program": "our DFT code", "values": {"formation energy": -2.766, "cohesive energy": 5.53}, "minus_measured": {"formation energy": 0.08, "cohesive energy": 0.07}, "volume_above_measured_percent": -1.9, "vCPU_hours": 0.22, "longest_run": "Our DFT code, r²SCAN+rVV10 relaxation (12 atoms, 96 k-points, 6 steps): 80 s on 4 vCPUs (AMD EPYC)"}, {"method": "SCAN", "program": "VASP 6.6.1", "values": {"formation energy": -2.762}, "minus_measured": {"formation energy": 0.084}, "volume_above_measured_percent": -1.4}], "hybrid functionals": [{"method": "B3LYP", "program": "our DFT code", "values": {"formation energy": -2.784}, "minus_measured": {"formation energy": 0.062}, "volume_above_measured_percent": 1.3, "vCPU_hours": 0.72, "longest_run": "Our DFT code, B3LYP relaxation (12 atoms, 36 k-points, 6 steps): 1.9 min on 16 vCPUs (AMD EPYC)"}, {"method": "HSE06", "program": "our DFT code", "values": {"formation energy": -2.634}, "minus_measured": {"formation energy": 0.212}, "volume_above_measured_percent": -0.3, "vCPU_hours": 0.44, "longest_run": "Our DFT code, HSE06 relaxation (12 atoms, 36 k-points, 6 steps): 54 s on 16 vCPUs (AMD EPYC)"}, {"method": "HSE06", "program": "VASP 6.6.1", "values": {"formation energy": -2.634}, "minus_measured": {"formation energy": 0.212}, "volume_above_measured_percent": -0.2}, {"method": "HSE06+D3", "program": "our DFT code", "values": {"formation energy": -2.719}, "minus_measured": {"formation energy": 0.127}, "volume_above_measured_percent": -4.6, "vCPU_hours": 0.52, "longest_run": "Our DFT code, r²SCAN+rVV10 relaxation (12 atoms, 96 k-points, 6 steps): 80 s on 4 vCPUs (AMD EPYC)"}, {"method": "HSEsol", "program": "our DFT code", "values": {"formation energy": -2.692}, "minus_measured": {"formation energy": 0.154}, "volume_above_measured_percent": -2.6, "vCPU_hours": 0.48, "longest_run": "Our DFT code, HSEsol relaxation (12 atoms, 36 k-points, 4 steps): 48 s on 16 vCPUs (Intel Xeon)"}, {"method": "PBE0", "program": "our DFT code", "values": {"formation energy": -2.642}, "minus_measured": {"formation energy": 0.204}, "volume_above_measured_percent": -0.4, "vCPU_hours": 0.5, "longest_run": "Our DFT code, PBE0 relaxation (12 atoms, 36 k-points, 6 steps): 67 s on 16 vCPUs (AMD EPYC)"}, {"method": "r²SCAN0", "program": "our DFT code", "values": {"formation energy": -2.785}, "minus_measured": {"formation energy": 0.061}, "volume_above_measured_percent": -2.6, "vCPU_hours": 0.39, "longest_run": "Our DFT code, r²SCAN single point (12 atoms, 96 k-points, spin-polarised): 43 s on 4 vCPUs (AMD EPYC)"}, {"method": "r²SCANh", "program": "our DFT code", "values": {"formation energy": -2.756}, "minus_measured": {"formation energy": 0.09}, "volume_above_measured_percent": -1.6, "vCPU_hours": 0.38, "longest_run": "Our DFT code, r²SCAN single point (12 atoms, 96 k-points, spin-polarised): 43 s on 4 vCPUs (AMD EPYC)"}], "the RPA": [{"method": "RPA", "program": "VASP 6.6.1", "structure_from": "r²SCAN", "uncertainty_of_the_calculation": {"formation energy": 0.03, "cohesive energy": 0.05}, "notes": ["The RPA's orbitals, r²SCAN's and not PBEsol's, were chosen here partly because they matched measured energies and volumes slightly better, in tests that may have included this crystal."], "values": {"formation energy": -2.79, "cohesive energy": 5.24}, "minus_measured": {"formation energy": 0.06, "cohesive energy": -0.22}}], "quantum Monte Carlo and coupled clusters": [{"method": "AFQMC", "program": "Our DFT code; VASP 6.6.1", "structure_from": "r²SCAN", "uncertainty_of_the_calculation": {"cohesive energy": 0.07}, "notes": ["Our DFT code calculated the energy by auxiliary-field quantum Monte Carlo (AFQMC) for the structure that r²SCAN relaxed, in a supercell of 12 atoms at one k-point, with a basis made from PBEsol's orbitals. VASP carried it to the infinite crystal by the random-phase approximation (RPA) on Hartree–Fock orbitals."], "values": {"cohesive energy": 5.5}, "minus_measured": {"cohesive energy": 0.04}}, {"method": "diffusion Monte Carlo", "program": "QMCPACK 4.4.0; Quantum ESPRESSO 7.5", "structure_from": "r²SCAN", "uncertainty_of_the_calculation": {"cohesive energy": 0.07}, "values": {"cohesive energy": 5.49}, "minus_measured": {"cohesive energy": 0.03}}]}, "without_a_value": [{"methods": ["AM05 in VASP"], "why": "It ran, and gave no value of this that we count. Its report says: Elemental O couldn't be calculated in AM05, so there is no formation energy."}, {"methods": ["revTPSS in VASP"], "why": "Our set-up doesn't run it."}, {"methods": ["r²SCAN-L in VASP"], "why": "Our set-up doesn't run it."}, {"methods": ["OFR2 in VASP"], "why": "Our set-up doesn't run it."}]}